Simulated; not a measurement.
{"formula": "Tb", "space_group": "P6_3/mmc", "property": "cell", "units": {"volume": "Å³ per atom", "a": "Å", "c": "Å"}, "notes": ["The measured volume is a single paper's, mostly at room temperature, and other papers' can differ from it by 1 or 2%.", "A calculated cell leaves out zero-point and thermal expansion, unless its method names them.", "The starting structure is a measured one from the Crystallography Open Database, with 2 atoms in the primitive cell.", "Our PAW files hold the 4f electrons of Tb in the core, as those of a trivalent ion, so its 4f moments and levels are left out unless a method treats that shell by name.", "Each ground state has the lowest of a few collinear magnetic orders, which needn't be the real crystal's.", "A method without structure_from relaxed the crystal itself. Its time sums all of its runs on this crystal, with any search of magnetic orders. A method with structure_from starts from that ground state, whose runs its time leaves out, and so does one with relaxed_again_from, which then relaxes the crystal by its own method. Runs on elements and free atoms, which many crystals share, are mostly left out too. Machines differ, so like runs' times can differ severalfold. K-points are counted before symmetry."], "measured": [{"quantity": "volume", "value": 31.97, "conditions": "at an unlisted temperature", "source": "Spedding et al., Acta Crystallographica, 1956; COD 9010992"}, {"quantity": "a", "value": 3.601, "conditions": "at an unlisted temperature", "source": "Spedding et al., Acta Crystallographica, 1956; COD 9010992"}, {"quantity": "c", "value": 5.694, "conditions": "at an unlisted temperature", "source": "Spedding et al., Acta Crystallographica, 1956; COD 9010992"}], "calculated": {"the local density approximation": [{"method": "LDA", "program": "our DFT code", "values": {"volume": 28.81, "a": 3.476, "c": 5.506}, "minus_measured": {"volume": -3.16, "a": -0.125, "c": -0.188}, "volume_above_measured_percent": -9.9, "magnetic_order": "none", "vCPU_hours": 0.13, "longest_run": "Our DFT code, LDA single point (4 atoms, 576 k-points, spin-polarised, light settings): 27 s on 4 vCPUs (Intel Xeon)"}], "GGAs": [{"method": "AM05", "program": "VASP 6.6.1", "values": {"volume": 30.81, "a": 3.568, "c": 5.59}, "minus_measured": {"volume": -1.16, "a": -0.033, "c": -0.104}, "volume_above_measured_percent": -3.6, "magnetic_order": "none"}, {"method": "BLYP", "program": "our DFT code", "values": {"volume": 33.46, "a": 3.67, "c": 5.739}, "minus_measured": {"volume": 1.49, "a": 0.069, "c": 0.045}, "volume_above_measured_percent": 4.7, "magnetic_order": "none", "vCPU_hours": 0.12, "longest_run": "Our DFT code, BLYP relaxation (2 atoms, 3,888 k-points, 6 steps): 26 s on 4 vCPUs (Intel Xeon)"}, {"method": "PBE", "program": "our DFT code", "values": {"volume": 32.45, "a": 3.633, "c": 5.677}, "minus_measured": {"volume": 0.48, "a": 0.032, "c": -0.017}, "volume_above_measured_percent": 1.5, "magnetic_order": "none", "vCPU_hours": 0.11, "longest_run": "Our DFT code, PBE relaxation (2 atoms, 3,888 k-points, 4 steps): 21 s on 4 vCPUs (Intel Xeon)"}, {"method": "PBEsol", "program": "our DFT code", "values": {"volume": 30.47, "a": 3.551, "c": 5.58}, "minus_measured": {"volume": -1.5, "a": -0.05, "c": -0.114}, "volume_above_measured_percent": -4.7, "magnetic_order": "none", "vCPU_hours": 0.14, "longest_run": "Our DFT code, PBEsol relaxation (2 atoms, 4,332 k-points, 7 steps): 33 s on 4 vCPUs (Intel Xeon)"}, {"method": "revPBE", "program": "our DFT code", "values": {"volume": 33.57, "a": 3.679, "c": 5.729}, "minus_measured": {"volume": 1.6, "a": 0.078, "c": 0.035}, "volume_above_measured_percent": 5.0, "magnetic_order": "none", "vCPU_hours": 0.12, "longest_run": "Our DFT code, revPBE single point (4 atoms, 576 k-points, spin-polarised, light settings): 21 s on 4 vCPUs (Intel Xeon)"}, {"method": "RPBE", "program": "our DFT code", "values": {"volume": 33.99, "a": 3.695, "c": 5.749}, "minus_measured": {"volume": 2.02, "a": 0.094, "c": 0.055}, "volume_above_measured_percent": 6.3, "magnetic_order": "none", "vCPU_hours": 0.11, "longest_run": "Our DFT code, RPBE single point (4 atoms, 576 k-points, spin-polarised, light settings): 20 s on 4 vCPUs (Intel Xeon)"}, {"method": "PBEsol, at 300 K with vibrations, on the crystal relaxed again in that", "program": "Our DFT code; the learned potential PET-OMat", "relaxed_again_from": "r²SCAN", "calculation": "quasi-harmonic phonons", "notes": ["Learned potentials only chose its wavevectors and screened its stability."], "values": {"volume": 30.65}, "details": {"volume": "and 30.47 without them"}, "minus_measured": {"volume": -1.32}, "vCPU_hours": 2.2, "longest_run": "Our DFT code, PBEsol single point (12 atoms, 100 k-points): 50 s on 4 vCPUs (Intel Xeon)"}], "GGAs with dispersion forces": [{"method": "BEEF-vdW", "program": "VASP 6.6.1", "values": {"volume": 32.32, "a": 3.627, "c": 5.674}, "minus_measured": {"volume": 0.35, "a": 0.026, "c": -0.02}, "volume_above_measured_percent": 1.1, "magnetic_order": "none"}, {"method": "optB86b-vdW", "program": "VASP 6.6.1", "values": {"volume": 30.91, "a": 3.571, "c": 5.598}, "minus_measured": {"volume": -1.06, "a": -0.03, "c": -0.096}, "volume_above_measured_percent": -3.3, "magnetic_order": "none"}, {"method": "optB88-vdW", "program": "VASP 6.6.1", "values": {"volume": 31.23, "a": 3.583, "c": 5.618}, "minus_measured": {"volume": -0.74, "a": -0.018, "c": -0.076}, "volume_above_measured_percent": -2.3, "magnetic_order": "none"}, {"method": "PBE+D3", "program": "our DFT code", "values": {"volume": 30.93, "a": 3.57, "c": 5.604}, "minus_measured": {"volume": -1.04, "a": -0.031, "c": -0.09}, "volume_above_measured_percent": -3.3, "magnetic_order": "none", "vCPU_hours": 0.12, "longest_run": "Our DFT code, PBE+D3 single point (4 atoms, 576 k-points, spin-polarised, light settings): 29 s on 4 vCPUs (Intel Xeon)"}, {"method": "rev-vdW-DF2", "program": "VASP 6.6.1", "values": {"volume": 30.97, "a": 3.573, "c": 5.603}, "minus_measured": {"volume": -1.0, "a": -0.028, "c": -0.091}, "volume_above_measured_percent": -3.1, "magnetic_order": "none"}, {"method": "revPBE+D3", "program": "our DFT code", "values": {"volume": 30.88, "a": 3.569, "c": 5.6}, "minus_measured": {"volume": -1.09, "a": -0.032, "c": -0.094}, "volume_above_measured_percent": -3.4, "magnetic_order": "none", "vCPU_hours": 0.15, "longest_run": "Our DFT code, revPBE+D3 single point (4 atoms, 576 k-points, spin-polarised, light settings): 34 s on 4 vCPUs (Intel Xeon)"}, {"method": "rVV10", "program": "VASP 6.6.1", "values": {"volume": 32.33, "a": 3.624, "c": 5.686}, "minus_measured": {"volume": 0.36, "a": 0.023, "c": -0.008}, "volume_above_measured_percent": 1.1, "magnetic_order": "none"}, {"method": "vdW-DF-cx", "program": "VASP 6.6.1", "values": {"volume": 30.47, "a": 3.553, "c": 5.575}, "minus_measured": {"volume": -1.5, "a": -0.048, "c": -0.119}, "volume_above_measured_percent": -4.7, "magnetic_order": "none"}, {"method": "vdW-DF2", "program": "VASP 6.6.1", "values": {"volume": 33.78, "a": 3.678, "c": 5.769}, "minus_measured": {"volume": 1.81, "a": 0.077, "c": 0.075}, "volume_above_measured_percent": 5.7, "magnetic_order": "none"}, {"method": "vdW-DF3-opt2", "program": "VASP 6.6.1", "values": {"volume": 30.74, "a": 3.562, "c": 5.593}, "minus_measured": {"volume": -1.23, "a": -0.039, "c": -0.101}, "volume_above_measured_percent": -3.9, "magnetic_order": "none"}], "meta-GGAs": [{"method": "LAK", "program": "VASP 6.6.1", "values": {"volume": 34.93, "a": 3.683, "c": 5.945}, "minus_measured": {"volume": 2.96, "a": 0.082, "c": 0.251}, "volume_above_measured_percent": 9.2, "magnetic_order": "ferromagnetic, undecided"}, {"method": "MS2", "program": "VASP 6.6.1", "values": {"volume": 30.81, "a": 3.572, "c": 5.576}, "minus_measured": {"volume": -1.16, "a": -0.029, "c": -0.118}, "volume_above_measured_percent": -3.6, "magnetic_order": "none"}, {"method": "revTPSS", "program": "VASP 6.6.1", "values": {"volume": 30.95, "a": 3.574, "c": 5.597}, "minus_measured": {"volume": -1.02, "a": -0.027, "c": -0.097}, "volume_above_measured_percent": -3.2, "magnetic_order": "none"}, {"method": "r²SCAN", "program": "our DFT code", "values": {"volume": 32.66, "a": 3.632, "c": 5.72}, "minus_measured": {"volume": 0.69, "a": 0.031, "c": 0.026}, "volume_above_measured_percent": 2.2, "magnetic_order": "antiferromagnetic, undecided", "vCPU_hours": 5.5, "longest_run": "Our DFT code, r²SCAN single point (4 atoms, 576 k-points, spin-polarised, light settings): 2.5 min on 16 vCPUs (Intel Xeon)"}, {"method": "r²SCAN", "program": "VASP 6.6.1", "values": {"volume": 32.81, "a": 3.637, "c": 5.729}, "minus_measured": {"volume": 0.84, "a": 0.036, "c": 0.035}, "volume_above_measured_percent": 2.6, "magnetic_order": "antiferromagnetic, undecided"}, {"method": "r²SCAN+D3", "program": "our DFT code", "values": {"volume": 32.0, "a": 3.607, "c": 5.678}, "minus_measured": {"volume": 0.03, "a": 0.006, "c": -0.016}, "volume_above_measured_percent": 0.1, "magnetic_order": "antiferromagnetic, undecided", "vCPU_hours": 5.4, "longest_run": "Our DFT code, r²SCAN+D3 relaxation (4 atoms, 1,944 k-points, spin-polarised, 6 steps): 2.2 min on 16 vCPUs (Intel Xeon)"}, {"method": "r²SCAN+D4", "program": "our DFT code", "values": {"volume": 32.42, "a": 3.623, "c": 5.704}, "minus_measured": {"volume": 0.45, "a": 0.022, "c": 0.01}, "volume_above_measured_percent": 1.4, "magnetic_order": "antiferromagnetic, undecided", "vCPU_hours": 5.7, "longest_run": "Our DFT code, r²SCAN+D4 single point (4 atoms, 576 k-points, spin-polarised, light settings): 3.3 min on 16 vCPUs (Intel Xeon)"}, {"method": "r²SCAN+rVV10", "program": "our DFT code", "values": {"volume": 32.03, "a": 3.609, "c": 5.68}, "minus_measured": {"volume": 0.06, "a": 0.008, "c": -0.014}, "volume_above_measured_percent": 0.2, "magnetic_order": "antiferromagnetic, undecided", "vCPU_hours": 4.9, "longest_run": "Our DFT code, r²SCAN+rVV10 relaxation (4 atoms, 1,944 k-points, spin-polarised, 4 steps): 1.9 min on 16 vCPUs (Intel Xeon)"}], "hybrid functionals": [{"method": "B3LYP", "program": "our DFT code", "values": {"volume": 34.02, "a": 3.672, "c": 5.826}, "minus_measured": {"volume": 2.05, "a": 0.071, "c": 0.132}, "volume_above_measured_percent": 6.4, "magnetic_order": "ferromagnetic", "vCPU_hours": 7.9, "longest_run": "Our DFT code, B3LYP relaxation (2 atoms, 847 k-points, spin-polarised, 4 steps): 9.9 min on 16 vCPUs (AMD EPYC)"}, {"method": "HSE06", "program": "our DFT code", "values": {"volume": 33.68, "a": 3.652, "c": 5.833}, "minus_measured": {"volume": 1.71, "a": 0.051, "c": 0.139}, "volume_above_measured_percent": 5.3, "magnetic_order": "ferromagnetic", "vCPU_hours": 4.6, "longest_run": "Our DFT code, HSE06 relaxation (2 atoms, 847 k-points, spin-polarised, 3 steps): 9.6 min on 16 vCPUs (Intel Xeon)"}, {"method": "HSE06+D3", "program": "our DFT code", "values": {"volume": 31.24, "a": 3.562, "c": 5.685}, "minus_measured": {"volume": -0.73, "a": -0.039, "c": -0.009}, "volume_above_measured_percent": -2.3, "magnetic_order": "ferromagnetic", "vCPU_hours": 3.6, "longest_run": "Our DFT code, HSE06+D3 relaxation (2 atoms, 847 k-points, spin-polarised, 3 steps): 5.0 min on 16 vCPUs (AMD EPYC)"}, {"method": "HSEsol", "program": "our DFT code", "values": {"volume": 32.18, "a": 3.599, "c": 5.735}, "minus_measured": {"volume": 0.21, "a": -0.002, "c": 0.041}, "volume_above_measured_percent": 0.6, "magnetic_order": "ferromagnetic", "vCPU_hours": 4.3, "longest_run": "Our DFT code, HSEsol relaxation (2 atoms, 847 k-points, spin-polarised, 3 steps): 5.6 min on 16 vCPUs (AMD EPYC)"}, {"method": "PBE0", "program": "our DFT code", "values": {"volume": 33.65, "a": 3.651, "c": 5.828}, "minus_measured": {"volume": 1.68, "a": 0.05, "c": 0.134}, "volume_above_measured_percent": 5.2, "magnetic_order": "ferromagnetic, undecided", "vCPU_hours": 42, "longest_run": "Our DFT code, PBE0 single point (4 atoms, 484 k-points, spin-polarised): 34 min on 16 vCPUs (Intel Xeon)"}, {"method": "r²SCAN0", "program": "our DFT code", "values": {"volume": 33.87, "a": 3.639, "c": 5.906}, "minus_measured": {"volume": 1.9, "a": 0.038, "c": 0.212}, "volume_above_measured_percent": 5.9, "magnetic_order": "ferromagnetic", "vCPU_hours": 4.6, "longest_run": "Our DFT code, r²SCAN0 relaxation (2 atoms, 847 k-points, spin-polarised, 5 steps): 9.2 min on 16 vCPUs (AMD EPYC)"}, {"method": "r²SCANh", "program": "our DFT code", "values": {"volume": 33.34, "a": 3.636, "c": 5.825}, "minus_measured": {"volume": 1.37, "a": 0.035, "c": 0.131}, "volume_above_measured_percent": 4.3, "magnetic_order": "ferromagnetic", "vCPU_hours": 2.9, "longest_run": "Our DFT code, r²SCANh relaxation (2 atoms, 847 k-points, spin-polarised, 3 steps): 5.0 min on 16 vCPUs (Intel Xeon)"}]}, "without_a_value": [{"methods": ["OFR2 in VASP"], "why": "Our set-up doesn't run it."}]}